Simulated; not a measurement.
{"formula": "PbWO4", "space_group": "I4_1/a", "property": "formation and cohesive energy", "units": {"formation energy": "eV per atom", "cohesive energy": "eV per atom"}, "notes": ["A measured enthalpy of formation is usually for about 298 K, and from the elements in their standard states. It includes zero-point motion and the heat that the compound and its elements take up from 0 K, which a calculated formation energy leaves out.", "The measured volume is a single paper's, mostly at room temperature, and other papers' can differ from it by 1 or 2%.", "The starting structure is a measured one from the Crystallography Open Database, with 12 atoms in the primitive cell.", "The ground states with a U are in PBE+U (U = 6.2 eV on W).", "A method without structure_from relaxed the crystal itself. Its time sums all of its runs on this crystal, with any search of magnetic orders. A method with structure_from starts from that ground state, whose runs its time leaves out, and so does one with relaxed_again_from, which then relaxes the crystal by its own method. Runs on elements and free atoms, which many crystals share, are mostly left out too. Machines differ, so like runs' times can differ severalfold. K-points are counted before symmetry."], "caution": "Some of these results are doubtful; see the notes after them.", "measured": [{"quantity": "enthalpy of formation", "value": -1.937, "conditions": "at room temperature, taken here to be of the form with space group I4_1/a", "source": "quoted by Friedrich et al., arXiv:1811.08952, 2018"}, {"quantity": "cohesive energy", "value": 5.47, "conditions": "as an enthalpy, which we made from the first enthalpy of formation above and the elements' measured enthalpies of atomisation at 298 K", "source": "for the elements, Cox et al., CODATA Key Values for Thermodynamics, 1989; McBride et al., NASA Glenn Coefficients for Calculating Thermodynamic Properties of Individual Species, 2002", "remark": "Vibrations, and the free atoms' spin–orbit coupling, usually put such a value below the cohesive energy that is calculated without them, most of all with light or with heavy elements."}], "calculated": {"learned potentials": [{"method": "PET-MAD (a learned potential that was trained on r²SCAN), at its own relaxed structure and not DFT's", "program": "UPET 0.3.1; MACE 0.3.16; ASE 3.30", "values": {"formation energy": -2.091}, "minus_measured": {"formation energy": -0.154}, "vCPU_hours": 1.0, "longest_run": "The learned potentials MACE-MPA-0, PET-MAD, PET-OMat and PET-OMATPES, relaxation in each (48 atoms): 2.4 min on 4 vCPUs (AMD EPYC)", "time_is_shared_with": ["PET-OMATPES"]}, {"method": "PET-OMATPES (a learned potential that was trained on r²SCAN), at its own relaxed structure and not DFT's", "program": "UPET 0.3.1; MACE 0.3.16; ASE 3.30", "values": {"formation energy": -2.035}, "minus_measured": {"formation energy": -0.098}, "vCPU_hours": 1.0, "longest_run": "The learned potentials MACE-MPA-0, PET-MAD, PET-OMat and PET-OMATPES, relaxation in each (48 atoms): 2.4 min on 4 vCPUs (AMD EPYC)", "time_is_shared_with": ["PET-MAD"]}], "the local density approximation": [{"method": "LDA", "program": "our DFT code", "notes": ["Its PAW files were made for PBE, and in tests two programs' LDA formation energies typically differed by 0.01 eV per atom, and by 0.02 in oxides."], "values": {"formation energy": -2.156}, "minus_measured": {"formation energy": -0.219}, "volume_above_measured_percent": -4.3, "vCPU_hours": 0.097, "longest_run": "Our DFT code, LDA relaxation (12 atoms, 75 k-points, 7 steps): 50 s on 4 vCPUs (Intel Xeon)"}], "GGAs": [{"method": "BLYP", "program": "our DFT code", "values": {"formation energy": -2.105}, "minus_measured": {"formation energy": -0.168}, "volume_above_measured_percent": 10.3, "vCPU_hours": 0.16, "longest_run": "Our DFT code, BLYP relaxation (12 atoms, 75 k-points, 12 steps): 97 s on 4 vCPUs (Intel Xeon)"}, {"method": "PBE", "program": "VASP 6.6.1", "values": {"formation energy": -1.934}, "minus_measured": {"formation energy": 0.003}, "volume_above_measured_percent": 6.0}, {"method": "PBE", "program": "our DFT code", "values": {"formation energy": -1.938}, "minus_measured": {"formation energy": -0.001}, "volume_above_measured_percent": 5.9, "vCPU_hours": 0.061, "longest_run": "Our DFT code, PBE relaxation (12 atoms, 75 k-points, 11 steps): 20 s on 4 vCPUs (Intel Xeon)"}, {"method": "PBEsol", "program": "our DFT code", "values": {"formation energy": -1.94}, "minus_measured": {"formation energy": -0.003}, "volume_above_measured_percent": 0.0, "vCPU_hours": 0.13, "longest_run": "Our DFT code, PBEsol relaxation (12 atoms, 75 k-points, 7 steps): 59 s on 4 vCPUs (Intel Xeon)"}, {"method": "PBEsol", "program": "VASP 6.6.1", "values": {"formation energy": -1.94}, "minus_measured": {"formation energy": -0.003}, "volume_above_measured_percent": 0.2}, {"method": "revPBE", "program": "our DFT code", "values": {"formation energy": -1.829}, "minus_measured": {"formation energy": 0.108}, "volume_above_measured_percent": 9.8, "vCPU_hours": 0.086, "longest_run": "Our DFT code, revPBE single point (12 atoms, 75 k-points, spin-polarised): 22 s on 4 vCPUs (Intel Xeon)"}, {"method": "RPBE", "program": "our DFT code", "values": {"formation energy": -1.839}, "minus_measured": {"formation energy": 0.098}, "volume_above_measured_percent": 11.3, "vCPU_hours": 0.1, "longest_run": "Our DFT code, RPBE relaxation (12 atoms, 75 k-points, 14 steps): 29 s on 4 vCPUs (AMD EPYC)"}], "GGAs with dispersion forces": [{"method": "BEEF-vdW", "program": "VASP 6.6.1", "values": {"formation energy": -1.984}, "minus_measured": {"formation energy": -0.047}, "volume_above_measured_percent": 8.1}, {"method": "optB86b-vdW", "program": "VASP 6.6.1", "values": {"formation energy": -2.053}, "minus_measured": {"formation energy": -0.116}, "volume_above_measured_percent": 2.0}, {"method": "optB88-vdW", "program": "VASP 6.6.1", "values": {"formation energy": -2.15}, "minus_measured": {"formation energy": -0.213}, "volume_above_measured_percent": 3.2}, {"method": "PBE+D3", "program": "our DFT code", "caution": "Some of these results are doubtful; see the notes after them.", "values": {"formation energy": -1.96}, "minus_measured": {"formation energy": -0.023}, "volume_above_measured_percent": 3.0, "vCPU_hours": 0.087, "longest_run": "Our DFT code, PBE+D3 single point with band energies (12 atoms, 75 k-points, bands at 21 k-points): 17 s on 4 vCPUs (Intel Xeon)"}, {"method": "rev-vdW-DF2", "program": "VASP 6.6.1", "values": {"formation energy": -2.046}, "minus_measured": {"formation energy": -0.109}, "volume_above_measured_percent": 2.6}, {"method": "rVV10", "program": "VASP 6.6.1", "values": {"formation energy": -2.116}, "minus_measured": {"formation energy": -0.179}, "volume_above_measured_percent": 4.5}, {"method": "vdW-DF-cx", "program": "VASP 6.6.1", "values": {"formation energy": -1.973}, "minus_measured": {"formation energy": -0.036}, "volume_above_measured_percent": 0.8}, {"method": "vdW-DF2", "program": "VASP 6.6.1", "values": {"formation energy": -2.295}, "minus_measured": {"formation energy": -0.358}, "volume_above_measured_percent": 10.8}, {"method": "vdW-DF3-opt2", "program": "VASP 6.6.1", "values": {"formation energy": -2.074}, "minus_measured": {"formation energy": -0.137}, "volume_above_measured_percent": 1.8}, {"method": "BEEF-vdW, with its ensemble's spread", "program": "VASP 6.6.1", "relaxed_again_from": "r²SCAN", "uncertainty_of_the_calculation": {"formation energy": 0.23}, "values": {"formation energy": -1.984}, "minus_measured": {"formation energy": -0.047}}], "meta-GGAs": [{"method": "LAK", "program": "VASP 6.6.1", "values": {"formation energy": -2.232}, "minus_measured": {"formation energy": -0.295}, "volume_above_measured_percent": 5.4}, {"method": "MS2", "program": "VASP 6.6.1", "values": {"formation energy": -1.885}, "minus_measured": {"formation energy": 0.052}, "volume_above_measured_percent": 0.7}, {"method": "revTPSS", "program": "VASP 6.6.1", "notes": ["In our tests this functional took one or more elements, which it isn't run on, to energies that seem too low by over 0.1 eV per atom. A compound could do the same."], "values": {"formation energy": -1.846}, "minus_measured": {"formation energy": 0.091}, "volume_above_measured_percent": 1.9}, {"method": "r²SCAN", "program": "our DFT code", "values": {"formation energy": -2.085, "cohesive energy": 5.78}, "minus_measured": {"formation energy": -0.148, "cohesive energy": 0.31}, "volume_above_measured_percent": 1.7, "vCPU_hours": 0.2, "longest_run": "Our DFT code, r²SCAN relaxation (12 atoms, 75 k-points, 6 steps): 65 s on 4 vCPUs (Intel Xeon)"}, {"method": "r²SCAN", "program": "VASP 6.6.1", "values": {"formation energy": -2.085, "cohesive energy": 5.75}, "minus_measured": {"formation energy": -0.148, "cohesive energy": 0.28}, "volume_above_measured_percent": 1.9}, {"method": "r²SCAN", "program": "ABINIT 10.8.3", "notes": ["With this program's PAW files, the formation energies of some oxides, nitrides and fluorides lay 0.04 to 0.07 eV per atom from another program's in tests."], "values": {"formation energy": -2.067}, "minus_measured": {"formation energy": -0.13}, "volume_above_measured_percent": 1.9}, {"method": "r²SCAN+D3", "program": "our DFT code", "caution": "Some of these results are doubtful; see the notes after them.", "values": {"formation energy": -2.097}, "minus_measured": {"formation energy": -0.16}, "volume_above_measured_percent": 0.3, "vCPU_hours": 0.22, "longest_run": "Our DFT code, r²SCAN+D3 relaxation (12 atoms, 75 k-points, 6 steps): 61 s on 4 vCPUs (Intel Xeon)"}, {"method": "r²SCAN+D4", "program": "our DFT code", "values": {"formation energy": -2.119}, "minus_measured": {"formation energy": -0.182}, "volume_above_measured_percent": 1.5, "vCPU_hours": 0.11, "longest_run": "Our DFT code, r²SCAN+D4 single point with band energies (12 atoms, 75 k-points, bands at 51 k-points): 22 s on 4 vCPUs (Intel Xeon)"}, {"method": "r²SCAN+rVV10", "program": "our DFT code", "values": {"formation energy": -2.109, "cohesive energy": 5.92}, "minus_measured": {"formation energy": -0.172, "cohesive energy": 0.45}, "volume_above_measured_percent": -0.2, "vCPU_hours": 0.53, "longest_run": "Our DFT code, r²SCAN+rVV10 relaxation (12 atoms, 75 k-points, 10 steps): 86 s on 16 vCPUs (Intel Xeon)"}, {"method": "SCAN", "program": "VASP 6.6.1", "values": {"formation energy": -2.037}, "minus_measured": {"formation energy": -0.1}, "volume_above_measured_percent": 0.8}, {"method": "r²SCAN+rVV10, corrected for spin–orbit coupling", "program": "our DFT code", "structure_from": "r²SCAN+rVV10", "spin_orbit_shift_from": {"formation energy": "r²SCAN+rVV10+SOC in our DFT code", "cohesive energy": "r²SCAN+rVV10+SOC in our DFT code"}, "values": {"formation energy": -2.039}, "minus_measured": {"formation energy": -0.102}, "vCPU_hours": 0.51, "longest_run": "Our DFT code, r²SCAN+rVV10+SOC single point with band energies (12 atoms, 32 k-points, with a search for the band edges over many further k-points): 1.7 min on 16 vCPUs (AMD EPYC)"}, {"method": "r²SCAN, corrected for spin–orbit coupling", "program": "our DFT code", "structure_from": "r²SCAN", "spin_orbit_shift_from": {"formation energy": "r²SCAN+SOC in our DFT code", "cohesive energy": "r²SCAN+SOC in our DFT code"}, "values": {"formation energy": -2.014}, "minus_measured": {"formation energy": -0.077}, "vCPU_hours": 0.44, "longest_run": "Our DFT code, r²SCAN+SOC single point with band energies (12 atoms, 32 k-points, with a search for the band edges over many further k-points): 90 s on 16 vCPUs (Intel Xeon)"}], "functionals with a Hubbard U": [{"method": "PBE+U", "program": "our DFT code", "is_fitted_to_such_measurements": true, "notes": ["The reference energies of O₂, F₂, Cl₂ and each metal with a U, and most values of U, were fitted to measured formation enthalpies, which may have included this crystal's."], "values": {"formation energy": -2.042}, "minus_measured": {"formation energy": -0.105}, "volume_above_measured_percent": 5.9, "vCPU_hours": 0.092, "longest_run": "Our DFT code, PBE+U relaxation (12 atoms, 75 k-points, 10 steps): 27 s on 4 vCPUs (Intel Xeon)"}], "hybrid functionals": [{"method": "B3LYP", "program": "our DFT code", "values": {"formation energy": -2.105}, "minus_measured": {"formation energy": -0.168}, "volume_above_measured_percent": 6.8, "vCPU_hours": 1.3, "longest_run": "Our DFT code, B3LYP relaxation (12 atoms, 16 k-points, 7 steps): 2.7 min on 16 vCPUs (Intel Xeon)"}, {"method": "HSE06", "program": "our DFT code", "values": {"formation energy": -1.886}, "minus_measured": {"formation energy": 0.051}, "volume_above_measured_percent": 3.1, "vCPU_hours": 1.3, "longest_run": "Our DFT code, HSE06 relaxation (12 atoms, 16 k-points, 6 steps): 2.3 min on 16 vCPUs (Intel Xeon)"}, {"method": "HSE06", "program": "VASP 6.6.1", "values": {"formation energy": -1.896}, "minus_measured": {"formation energy": 0.041}, "volume_above_measured_percent": 2.8}, {"method": "HSE06+D3", "program": "our DFT code", "caution": "Some of these results are doubtful; see the notes after them.", "values": {"formation energy": -1.869}, "minus_measured": {"formation energy": 0.068}, "volume_above_measured_percent": -0.6, "vCPU_hours": 0.82, "longest_run": "Our DFT code, r²SCAN+rVV10 relaxation (12 atoms, 75 k-points, 10 steps): 86 s on 16 vCPUs (Intel Xeon)"}, {"method": "HSEsol", "program": "our DFT code", "values": {"formation energy": -1.905}, "minus_measured": {"formation energy": 0.032}, "volume_above_measured_percent": -1.1, "vCPU_hours": 1.1, "longest_run": "Our DFT code, HSEsol relaxation (12 atoms, 16 k-points, 6 steps): 2.9 min on 16 vCPUs (Intel Xeon)"}, {"method": "PBE0", "program": "our DFT code", "values": {"formation energy": -1.901}, "minus_measured": {"formation energy": 0.036}, "volume_above_measured_percent": 2.9, "vCPU_hours": 1.3, "longest_run": "Our DFT code, PBE0 relaxation (12 atoms, 16 k-points, 6 steps): 2.9 min on 16 vCPUs (Intel Xeon)"}, {"method": "r²SCAN0", "program": "our DFT code", "values": {"formation energy": -2.0}, "minus_measured": {"formation energy": -0.063}, "volume_above_measured_percent": 0.6, "vCPU_hours": 0.8, "longest_run": "Our DFT code, r²SCAN0 single point with band energies (12 atoms, 32 k-points, bands at 3 k-points): 77 s on 16 vCPUs (Intel Xeon)"}, {"method": "r²SCANh", "program": "our DFT code", "values": {"formation energy": -2.05}, "minus_measured": {"formation energy": -0.113}, "volume_above_measured_percent": 1.3, "vCPU_hours": 0.92, "longest_run": "Our DFT code, r²SCANh relaxation (12 atoms, 16 k-points, 4 steps): 96 s on 16 vCPUs (Intel Xeon)"}, {"method": "HSE06, corrected for spin–orbit coupling", "program": "our DFT code", "structure_from": "HSE06", "spin_orbit_shift_from": {"formation energy": "r²SCAN+SOC in our DFT code"}, "values": {"formation energy": -1.815}, "minus_measured": {"formation energy": 0.122}, "vCPU_hours": 1.4, "longest_run": "Our DFT code, HSE06+SOC single point with band energies (12 atoms, 3×3×3 k-mesh, bands at 3 k-points): 3.5 min on 16 vCPUs (Intel Xeon)"}], "the RPA": [{"method": "RPA", "program": "VASP 6.6.1", "structure_from": "r²SCAN", "uncertainty_of_the_calculation": {"formation energy": 0.03, "cohesive energy": 0.05}, "notes": ["The RPA's orbitals, r²SCAN's and not PBEsol's, were chosen here partly because they matched measured energies and volumes slightly better, in tests that may have included this crystal."], "values": {"formation energy": -2.0, "cohesive energy": 5.54}, "minus_measured": {"formation energy": -0.06, "cohesive energy": 0.07}}], "quantum Monte Carlo and coupled clusters": [{"method": "AFQMC", "program": "Our DFT code; VASP 6.6.1", "structure_from": "r²SCAN", "uncertainty_of_the_calculation": {"cohesive energy": 0.12}, "notes": ["Our DFT code calculated the energy by auxiliary-field quantum Monte Carlo (AFQMC) for the structure that r²SCAN relaxed, in a supercell of 12 atoms at one k-point, with a basis made from PBEsol's orbitals. VASP carried it to the infinite crystal by the random-phase approximation (RPA) on Hartree–Fock orbitals."], "values": {"cohesive energy": 5.88}, "minus_measured": {"cohesive energy": 0.41}}, {"method": "diffusion Monte Carlo", "program": "QMCPACK 4.4.0; Quantum ESPRESSO 7.5", "structure_from": "r²SCAN", "uncertainty_of_the_calculation": {"cohesive energy": 0.08}, "notes": ["In our tests, compounds of Nb, Mo, Rh, Pd, W and Pt were bound too weakly, by up to 1.5 eV for each such atom, so the cohesive energy of PbWO₄ may be up to 0.25 eV per atom too low, beyond its error.", "In our tests, compounds of Ga, Ge, In, Sn, Pb and Bi, whose pseudopotentials have the outer d shell in the core, were bound from 0.5 eV too strongly to 1.2 too weakly for each such atom, so the cohesive energy of PbWO₄ may be off by up to 0.20 eV per atom, beyond its error.", "Spin–orbit coupling, which is left out, lowers the free atoms by about 0.30 eV per atom, by measured or calculated levels, so the cohesive energy of PbWO₄ is too high by up to about that much, here and in a functional alike."], "values": {"cohesive energy": 5.67}, "minus_measured": {"cohesive energy": 0.2}}]}, "without_a_value": [{"methods": ["AM05 in VASP"], "why": "It ran, and gave no value of this that we count. Its report says: Elemental O couldn't be calculated in AM05, so there is no formation energy."}, {"methods": ["r²SCAN-L in VASP"], "why": "Our set-up doesn't run it."}, {"methods": ["OFR2 in VASP"], "why": "Our set-up doesn't run it."}], "notes_on_the_results": {"notes_on_several_methods": [{"methods": ["PBE+D3", "revPBE+D3", "r²SCAN+D3", "HSE06+D3"], "note": "D3's coefficients change steeply with this crystal's size, which may have given it a false cell, energy, modulus or magnetic order."}]}}